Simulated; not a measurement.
{"formula": "Rh", "space_group": "Fm-3m", "property": "thermal expansion", "units": {"linear thermal expansion": "10⁻⁶/K"}, "notes": ["The starting structure is a measured one from the Crystallography Open Database, with 1 atom in the primitive cell.", "A method without structure_from relaxed the crystal itself. Its time sums all of its runs on this crystal, with any search of magnetic orders. A method with structure_from starts from that ground state, whose runs its time leaves out, and so does one with relaxed_again_from, which then relaxes the crystal by its own method. Runs on elements and free atoms, which many crystals share, are mostly left out too. Machines differ, so like runs' times can differ severalfold. K-points are counted before symmetry."], "notes_on_several_methods": [{"methods": "all", "note": "This first-order formula was chosen here over the full quasi-harmonic one because it matched measured expansions better, and this crystal may have been among those compared."}], "measured": [{"quantity": "linear thermal expansion", "value": 8.4, "conditions": "at 293 K, from a compilation of the literature", "source": "assessed by Corruccini and Gniewek, NBS Monograph 29, 1961"}], "calculated": {"learned potentials": [{"method": "PET-MAD, quasi-harmonic to first order, on a structure that the potential relaxed and DFT didn't, at 300 K", "program": "the learned potential PET-MAD", "relaxed_again_from": "r²SCAN", "calculation": "quasi-harmonic phonons in a learned potential", "values": {"linear thermal expansion": 11.2}, "minus_measured": {"linear thermal expansion": 2.8}, "vCPU_hours": 0.05, "longest_run": "The learned potential PET-MAD, relaxation, and quasi-harmonic phonons in supercells (1-atom unit cell): 31 s on 4 vCPUs (AMD EPYC)"}, {"method": "PET-OMAD, quasi-harmonic to first order, on a structure that the potential relaxed and DFT didn't, at 300 K", "program": "the learned potential PET-OMAD", "relaxed_again_from": "r²SCAN", "calculation": "quasi-harmonic phonons in a learned potential", "values": {"linear thermal expansion": 8.24}, "minus_measured": {"linear thermal expansion": -0.16}, "vCPU_hours": 0.04, "longest_run": "The learned potential PET-OMAD, relaxation, and quasi-harmonic phonons in supercells (1-atom unit cell): 21 s on 4 vCPUs (AMD EPYC)"}, {"method": "PET-OMat, quasi-harmonic to first order, on a structure that the potential relaxed and DFT didn't, at 300 K", "program": "the learned potential PET-OMat", "relaxed_again_from": "r²SCAN", "calculation": "quasi-harmonic phonons in a learned potential", "values": {"linear thermal expansion": 9.51}, "minus_measured": {"linear thermal expansion": 1.11}, "vCPU_hours": 0.04, "longest_run": "The learned potential PET-OMat, relaxation, and quasi-harmonic phonons in supercells (1-atom unit cell): 26 s on 4 vCPUs (Intel Xeon)"}], "GGAs": [{"method": "PBEsol, quasi-harmonic to first order, at 300 K, on the crystal relaxed again in that", "program": "The DFT code; the learned potential PET-OMAD; the learned potential PET-MAD; the learned potential PET-OMat", "relaxed_again_from": "r²SCAN", "calculation": "quasi-harmonic phonons", "notes": ["Learned potentials only chose its wavevectors and screened its stability."], "values": {"linear thermal expansion": 7.87}, "minus_measured": {"linear thermal expansion": -0.53}, "vCPU_hours": 0.21, "longest_run": "PBEsol single point (6 atoms, 336 k-points): 16 s on 4 vCPUs (Intel Xeon)"}], "meta-GGAs": [{"method": "r²SCAN, quasi-harmonic to first order, at 300 K", "program": "The DFT code; the learned potential PET-OMAD; the learned potential PET-MAD; the learned potential PET-OMat", "structure_from": "r²SCAN", "calculation": "quasi-harmonic phonons", "notes": ["Learned potentials only chose its wavevectors and screened its stability."], "values": {"linear thermal expansion": 8.47}, "minus_measured": {"linear thermal expansion": 0.07}, "vCPU_hours": 0.53, "longest_run": "r²SCAN single point (6 atoms, 7×7×7 k-mesh): 58 s on 4 vCPUs (Intel Xeon)"}]}}